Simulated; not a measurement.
{"formula": "SrTe", "space_group": "Fm-3m", "property": "stiffness", "units": {"bulk modulus": "GPa"}, "notes": ["Crystals usually soften as they warm, so a modulus that is measured at room temperature tends to lie below the true one at 0 K.", "The starting structure is a calculated one from the Materials Project, with 2 atoms in the primitive cell.", "A method without structure_from relaxed the crystal itself. Its time sums all of its runs on this crystal, with any search of magnetic orders. A method with structure_from starts from that ground state, whose runs its time leaves out, and so does one with relaxed_again_from, which then relaxes the crystal by its own method. Runs on elements and free atoms, which many crystals share, are mostly left out too. Machines differ, so like runs' times can differ severalfold. K-points are counted before symmetry."], "measured": [{"quantity": "bulk modulus", "value": 39.5, "source": "quoted by Pozhivatenko, Ukrainian Journal of Physics, 2020"}], "calculated": {"learned potentials": [{"method": "PET-MAD, Reuss's bound at 300 K, on a structure that the potential relaxed and DFT didn't", "program": "the learned potential PET-MAD", "relaxed_again_from": "r²SCAN+rVV10", "calculation": "quasi-harmonic phonons in a learned potential", "values": {"bulk modulus": 34.1}, "details": {"bulk modulus": "and 35.6 at 0 K without vibrations"}, "minus_measured": {"bulk modulus": -5.4}, "vCPU_hours": 0.053, "longest_run": "The learned potential PET-MAD, relaxation, and quasi-harmonic phonons in supercells (2-atom unit cell): 35 s on 4 vCPUs (AMD EPYC)"}, {"method": "PET-OMAD, Reuss's bound at 300 K, on a structure that the potential relaxed and DFT didn't", "program": "the learned potential PET-OMAD", "relaxed_again_from": "r²SCAN+rVV10", "calculation": "quasi-harmonic phonons in a learned potential", "values": {"bulk modulus": 33.6}, "details": {"bulk modulus": "and 34.1 at 0 K without vibrations"}, "minus_measured": {"bulk modulus": -5.9}, "vCPU_hours": 0.046, "longest_run": "The learned potential PET-OMAD, relaxation, and quasi-harmonic phonons in supercells (2-atom unit cell): 31 s on 4 vCPUs (AMD EPYC)"}, {"method": "PET-OMat, Reuss's bound at 300 K, on a structure that the potential relaxed and DFT didn't", "program": "the learned potential PET-OMat", "relaxed_again_from": "r²SCAN+rVV10", "calculation": "quasi-harmonic phonons in a learned potential", "values": {"bulk modulus": 30.7}, "details": {"bulk modulus": "and 32.1 at 0 K without vibrations"}, "minus_measured": {"bulk modulus": -8.8}, "vCPU_hours": 0.044, "longest_run": "The learned potential PET-OMat, relaxation, and quasi-harmonic phonons in supercells (2-atom unit cell): 30 s on 4 vCPUs (AMD EPYC)"}], "the local density approximation": [{"method": "LDA", "program": "our DFT code", "structure_from": "LDA", "calculation": "small strains", "values": {"bulk modulus": 39.2}, "minus_measured": {"bulk modulus": -0.3}, "vCPU_hours": 0.0056, "longest_run": "Our DFT code, LDA relaxation in a fixed cell for the elastic constants (2 atoms, 7×7×7 k-mesh, 1 step): 3 s on 4 vCPUs (Intel Xeon)"}], "GGAs": [{"method": "AM05", "program": "VASP 6.6.1", "structure_from": "AM05", "calculation": "small strains", "values": {"bulk modulus": 33.6}, "minus_measured": {"bulk modulus": -5.9}}, {"method": "BLYP", "program": "our DFT code", "structure_from": "BLYP", "calculation": "small strains", "values": {"bulk modulus": 29.4}, "minus_measured": {"bulk modulus": -10.1}, "vCPU_hours": 0.0056, "longest_run": "Our DFT code, BLYP relaxation in a fixed cell for the elastic constants (2 atoms, 6×6×6 k-mesh, 1 step): 3 s on 4 vCPUs (AMD EPYC)"}, {"method": "PBE", "program": "our DFT code", "structure_from": "PBE", "calculation": "small strains", "values": {"bulk modulus": 32.5}, "minus_measured": {"bulk modulus": -7.0}, "vCPU_hours": 0.0044, "longest_run": "Our DFT code, PBE relaxation in a fixed cell for the elastic constants (2 atoms, 6×6×6 k-mesh, 1 step): 2 s on 4 vCPUs (Intel Xeon)"}, {"method": "PBEsol", "program": "our DFT code", "structure_from": "PBEsol", "calculation": "small strains", "values": {"bulk modulus": 35.8}, "minus_measured": {"bulk modulus": -3.7}, "vCPU_hours": 0.0044, "longest_run": "Our DFT code, PBEsol relaxation in a fixed cell for the elastic constants (2 atoms, 6×6×6 k-mesh, 1 step): 2 s on 4 vCPUs (AMD EPYC)"}, {"method": "PBEsol, Reuss's bound at 300 K, on the crystal relaxed again in that", "program": "Our DFT code; the learned potential PET-OMAD; the learned potential PET-MAD; the learned potential PET-OMat", "relaxed_again_from": "r²SCAN+rVV10", "calculation": "quasi-harmonic phonons", "notes": ["Learned potentials only chose its wavevectors and screened its stability."], "values": {"bulk modulus": 34.0}, "details": {"bulk modulus": "and 35.7 at 0 K without vibrations"}, "minus_measured": {"bulk modulus": -5.5}, "vCPU_hours": 0.35, "longest_run": "Our DFT code, PBEsol single point (8 atoms, 96 k-points): 26 s on 4 vCPUs (Intel Xeon)"}, {"method": "revPBE", "program": "our DFT code", "structure_from": "revPBE", "calculation": "small strains", "values": {"bulk modulus": 29.7}, "minus_measured": {"bulk modulus": -9.8}, "vCPU_hours": 0.0044, "longest_run": "Our DFT code, revPBE relaxation in a fixed cell for the elastic constants (2 atoms, 6×6×6 k-mesh, 1 step): 2 s on 4 vCPUs (Intel Xeon)"}, {"method": "RPBE", "program": "our DFT code", "structure_from": "RPBE", "calculation": "small strains", "values": {"bulk modulus": 29.0}, "minus_measured": {"bulk modulus": -10.5}, "vCPU_hours": 0.0056, "longest_run": "Our DFT code, RPBE relaxation in a fixed cell for the elastic constants (2 atoms, 6×6×6 k-mesh, 1 step): 3 s on 4 vCPUs (Intel Xeon)"}], "GGAs with dispersion forces": [{"method": "BEEF-vdW", "program": "VASP 6.6.1", "structure_from": "BEEF-vdW", "calculation": "small strains", "values": {"bulk modulus": 30.7}, "minus_measured": {"bulk modulus": -8.8}}, {"method": "optB86b-vdW", "program": "VASP 6.6.1", "structure_from": "optB86b-vdW", "calculation": "small strains", "values": {"bulk modulus": 35.4}, "minus_measured": {"bulk modulus": -4.1}}, {"method": "optB88-vdW", "program": "VASP 6.6.1", "structure_from": "optB88-vdW", "calculation": "small strains", "values": {"bulk modulus": 35.3}, "minus_measured": {"bulk modulus": -4.2}}, {"method": "PBE+D3", "program": "our DFT code", "structure_from": "PBE+D3", "calculation": "small strains", "values": {"bulk modulus": 35.9}, "minus_measured": {"bulk modulus": -3.6}, "vCPU_hours": 0.0056, "longest_run": "Our DFT code, PBE+D3 relaxation in a fixed cell for the elastic constants (2 atoms, 6×6×6 k-mesh, 1 step): 3 s on 4 vCPUs (Intel Xeon)"}, {"method": "rev-vdW-DF2", "program": "VASP 6.6.1", "structure_from": "rev-vdW-DF2", "calculation": "small strains", "values": {"bulk modulus": 35.0}, "minus_measured": {"bulk modulus": -4.5}}, {"method": "revPBE+D3", "program": "our DFT code", "structure_from": "revPBE+D3", "calculation": "small strains", "values": {"bulk modulus": 35.8}, "minus_measured": {"bulk modulus": -3.7}, "vCPU_hours": 0.0056, "longest_run": "Our DFT code, revPBE+D3 relaxation in a fixed cell for the elastic constants (2 atoms, 6×6×6 k-mesh, 1 step): 3 s on 4 vCPUs (AMD EPYC)"}, {"method": "rVV10", "program": "VASP 6.6.1", "structure_from": "rVV10", "calculation": "small strains", "values": {"bulk modulus": 34.5}, "minus_measured": {"bulk modulus": -5.0}}, {"method": "vdW-DF-cx", "program": "VASP 6.6.1", "structure_from": "vdW-DF-cx", "calculation": "small strains", "values": {"bulk modulus": 35.6}, "minus_measured": {"bulk modulus": -3.9}}, {"method": "vdW-DF2", "program": "VASP 6.6.1", "structure_from": "vdW-DF2", "calculation": "small strains", "values": {"bulk modulus": 31.1}, "minus_measured": {"bulk modulus": -8.4}}, {"method": "vdW-DF3-opt2", "program": "VASP 6.6.1", "structure_from": "vdW-DF3-opt2", "calculation": "small strains", "values": {"bulk modulus": 35.8}, "minus_measured": {"bulk modulus": -3.7}}], "meta-GGAs": [{"method": "LAK", "program": "VASP 6.6.1", "structure_from": "LAK", "calculation": "small strains", "values": {"bulk modulus": 35.6}, "minus_measured": {"bulk modulus": -3.9}}, {"method": "MS2", "program": "VASP 6.6.1", "structure_from": "MS2", "calculation": "small strains", "values": {"bulk modulus": 35.4}, "minus_measured": {"bulk modulus": -4.1}}, {"method": "OFR2", "program": "VASP 6.6.1", "structure_from": "OFR2", "calculation": "small strains", "values": {"bulk modulus": 36.7}, "minus_measured": {"bulk modulus": -2.8}}, {"method": "revTPSS", "program": "VASP 6.6.1", "structure_from": "revTPSS", "calculation": "small strains", "values": {"bulk modulus": 33.4}, "minus_measured": {"bulk modulus": -6.1}}, {"method": "r²SCAN", "program": "our DFT code", "structure_from": "r²SCAN", "calculation": "small strains", "values": {"bulk modulus": 35.0}, "minus_measured": {"bulk modulus": -4.5}, "vCPU_hours": 0.01, "longest_run": "Our DFT code, r²SCAN relaxation in a fixed cell for the elastic constants (2 atoms, 6×6×6 k-mesh, 1 step): 5 s on 4 vCPUs (Intel Xeon)"}, {"method": "r²SCAN", "program": "VASP 6.6.1", "structure_from": "r²SCAN", "calculation": "small strains", "values": {"bulk modulus": 35.0}, "minus_measured": {"bulk modulus": -4.5}}, {"method": "r²SCAN+D3", "program": "our DFT code", "structure_from": "r²SCAN+D3", "calculation": "small strains", "values": {"bulk modulus": 36.6}, "minus_measured": {"bulk modulus": -2.9}, "vCPU_hours": 0.011, "longest_run": "Our DFT code, r²SCAN+D3 relaxation in a fixed cell for the elastic constants (2 atoms, 6×6×6 k-mesh, 1 step): 5 s on 4 vCPUs (Intel Xeon)"}, {"method": "r²SCAN+D4", "program": "our DFT code", "structure_from": "r²SCAN+D4", "calculation": "small strains", "values": {"bulk modulus": 36.0}, "minus_measured": {"bulk modulus": -3.5}, "vCPU_hours": 0.013, "longest_run": "Our DFT code, r²SCAN+D4 relaxation in a fixed cell for the elastic constants (2 atoms, 6×6×6 k-mesh, 1 step): 5 s on 4 vCPUs (Intel Xeon)"}, {"method": "r²SCAN+rVV10", "program": "our DFT code", "structure_from": "r²SCAN+rVV10", "calculation": "small strains", "values": {"bulk modulus": 36.7}, "minus_measured": {"bulk modulus": -2.8}, "vCPU_hours": 0.016, "longest_run": "Our DFT code, r²SCAN+rVV10 relaxation in a fixed cell for the elastic constants (2 atoms, 6×6×6 k-mesh, 1 step): 8 s on 4 vCPUs (Intel Xeon)"}, {"method": "r²SCAN+rVV10, Reuss's bound at 300 K", "program": "Our DFT code; the learned potential PET-OMAD; the learned potential PET-MAD; the learned potential PET-OMat", "structure_from": "r²SCAN+rVV10", "calculation": "quasi-harmonic phonons", "notes": ["Learned potentials only chose its wavevectors and screened its stability."], "values": {"bulk modulus": 35.0}, "details": {"bulk modulus": "and 36.7 at 0 K without vibrations"}, "minus_measured": {"bulk modulus": -4.5}, "vCPU_hours": 2.1, "longest_run": "Our DFT code, r²SCAN+rVV10 single point (8 atoms, 84 k-points): 3.1 min on 4 vCPUs (Intel Xeon)"}, {"method": "SCAN", "program": "VASP 6.6.1", "structure_from": "SCAN", "calculation": "small strains", "values": {"bulk modulus": 37.3}, "minus_measured": {"bulk modulus": -2.2}}], "hybrid functionals": [{"method": "B3LYP", "program": "our DFT code", "structure_from": "B3LYP", "calculation": "small strains in a hybrid", "notes": ["Our DFT code strained the relaxed crystal in B3LYP. Its stresses are corrected for a coarse k-mesh by runs of r²SCAN."], "values": {"bulk modulus": 31.6}, "minus_measured": {"bulk modulus": -7.9}, "vCPU_hours": 0.07, "longest_run": "Our DFT code, B3LYP relaxation in a fixed cell for the elastic constants (2 atoms, 4×4×4 k-mesh, 1 step): 7 s on 16 vCPUs (AMD EPYC)"}, {"method": "HSE06", "program": "our DFT code", "structure_from": "HSE06", "calculation": "small strains in HSE06", "notes": ["Our DFT code strained the relaxed crystal in HSE06. Its stresses are corrected for a coarse k-mesh by runs of r²SCAN."], "values": {"bulk modulus": 34.2}, "minus_measured": {"bulk modulus": -5.3}, "vCPU_hours": 0.063, "longest_run": "Our DFT code, HSE06 relaxation in a fixed cell for the elastic constants (2 atoms, 4×4×4 k-mesh, 1 step): 5 s on 16 vCPUs (AMD EPYC)"}, {"method": "HSE06+D3", "program": "our DFT code", "structure_from": "HSE06+D3", "calculation": "small strains in HSE06", "notes": ["Our DFT code strained the relaxed crystal in HSE06+D3. Its stresses are corrected for a coarse k-mesh by runs of r²SCAN+rVV10."], "values": {"bulk modulus": 39.0}, "minus_measured": {"bulk modulus": -0.5}, "vCPU_hours": 0.072, "longest_run": "Our DFT code, r²SCAN+rVV10 relaxation in a fixed cell for the elastic constants (2 atoms, 7×7×7 k-mesh, 1 step): 8 s on 4 vCPUs (Intel Xeon)"}, {"method": "HSEsol", "program": "our DFT code", "structure_from": "HSEsol", "calculation": "small strains in a hybrid", "notes": ["Our DFT code strained the relaxed crystal in HSEsol. Its stresses are corrected for a coarse k-mesh by runs of r²SCAN."], "values": {"bulk modulus": 36.5}, "minus_measured": {"bulk modulus": -3.0}, "vCPU_hours": 0.064, "longest_run": "Our DFT code, HSEsol relaxation in a fixed cell for the elastic constants (2 atoms, 4×4×4 k-mesh, 1 step): 5 s on 16 vCPUs (AMD EPYC)"}, {"method": "PBE0", "program": "our DFT code", "structure_from": "PBE0", "calculation": "small strains in a hybrid", "notes": ["Our DFT code strained the relaxed crystal in PBE0. Its stresses are corrected for a coarse k-mesh by runs of r²SCAN."], "values": {"bulk modulus": 34.4}, "minus_measured": {"bulk modulus": -5.1}, "vCPU_hours": 0.13, "longest_run": "Our DFT code, PBE0 relaxation in a fixed cell for the elastic constants (2 atoms, 4×4×4 k-mesh, 1 step): 14 s on 16 vCPUs (AMD EPYC)"}, {"method": "r²SCAN0", "program": "our DFT code", "structure_from": "r²SCAN0", "calculation": "small strains in a hybrid", "notes": ["Our DFT code strained the relaxed crystal in r²SCAN0. Its stresses are corrected for a coarse k-mesh by runs of r²SCAN."], "values": {"bulk modulus": 35.8}, "minus_measured": {"bulk modulus": -3.7}, "vCPU_hours": 0.094, "longest_run": "Our DFT code, r²SCAN0 relaxation in a fixed cell for the elastic constants (2 atoms, 4×4×4 k-mesh, 1 step): 8 s on 16 vCPUs (AMD EPYC)"}, {"method": "r²SCANh", "program": "our DFT code", "structure_from": "r²SCANh", "calculation": "small strains in a hybrid", "notes": ["Our DFT code strained the relaxed crystal in r²SCANh. Its stresses are corrected for a coarse k-mesh by runs of r²SCAN."], "values": {"bulk modulus": 35.1}, "minus_measured": {"bulk modulus": -4.4}, "vCPU_hours": 0.097, "longest_run": "Our DFT code, r²SCANh relaxation in a fixed cell for the elastic constants (2 atoms, 4×4×4 k-mesh, 1 step): 10 s on 16 vCPUs (AMD EPYC)"}], "the RPA": [{"method": "RPA", "program": "VASP 6.6.1; our DFT code", "structure_from": "r²SCAN+rVV10", "calculation": "the RPA on the bulk modulus", "uncertainty_of_the_calculation": {"bulk modulus": 1.7}, "values": {"bulk modulus": 36.8}, "minus_measured": {"bulk modulus": -2.7}}], "quantum Monte Carlo and coupled clusters": [{"method": "AFQMC, under hydrostatic pressure", "program": "Our DFT code; VASP 6.6.1", "structure_from": "r²SCAN+rVV10", "calculation": "AFQMC on the volume", "qualified_as": {"bulk modulus": "in a supercell of 8 atoms, carried to the infinite crystal by the RPA"}, "uncertainty_of_the_calculation": {"bulk modulus": 3.0}, "notes": ["Our DFT code calculated the energy by auxiliary-field quantum Monte Carlo (AFQMC) at 33.50, 37.03 and 40.92 Å³ per atom, in a supercell of 8 atoms at one k-point, with a basis made from PBEsol's orbitals. VASP carried it to the infinite crystal by the random-phase approximation (RPA) on Hartree–Fock orbitals."], "values": {"bulk modulus": 37.9}, "minus_measured": {"bulk modulus": -1.6}}]}}